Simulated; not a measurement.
{"formula": "BN", "space_group": "F-43m", "property": "permittivity and refractive index", "units": {}, "notes": ["A static permittivity can change greatly with temperature where a phonon is soft.", "An index that is measured with visible or near-infrared light lies above its long-wavelength limit, and the more so the nearer the light is to the gap.", "The starting structure is a measured one from the Crystallography Open Database, with 2 atoms in the primitive cell.", "A method without structure_from relaxed the crystal itself. Its time sums all of its runs on this crystal, with any search of magnetic orders. A method with structure_from starts from that ground state, whose runs its time leaves out, and so does one with relaxed_again_from, which then relaxes the crystal by its own method. Runs on elements and free atoms, which many crystals share, are mostly left out too. Machines differ, so like runs' times can differ severalfold. K-points are counted before symmetry."], "measured": [{"quantity": "static permittivity", "value": 6.8, "conditions": "from the refractive index's dispersion, on thin platelets", "source": "Eremets et al., Physical Review B, 1995"}, {"quantity": "electronic permittivity", "value": 4.46, "conditions": "from optical interference spectra, on platelets", "source": "Eremets et al., Physical Review B, 1995"}, {"quantity": "refractive index", "value": 2.1, "conditions": "roughly, in the infrared, at 300 K", "source": "quoted by the Ioffe Institute's archive of semiconductors"}], "calculated": {"the local density approximation": [{"method": "LDA", "program": "our DFT code", "structure_from": "LDA", "calculation": "the dielectric response", "qualified_as": {"refractive index": "of the electrons alone, at long wavelengths; where the measurement's wavelength isn't given"}, "values": {"static permittivity": 6.74, "electronic permittivity": 4.57, "refractive index": 2.14}, "minus_measured": {"static permittivity": -0.06, "electronic permittivity": 0.11}, "vCPU_hours": 0.0056, "longest_run": "Our DFT code, LDA DFPT Γ-point phonons, permittivity and Born charges with their ground state (2 atoms, 9×9×9 k-mesh, 10×10×10 k-mesh for the field's response in a reduced basis): 5 s on 4 vCPUs (Intel Xeon)"}], "GGAs": [{"method": "BLYP", "program": "our DFT code", "structure_from": "BLYP", "calculation": "the dielectric response", "qualified_as": {"refractive index": "of the electrons alone, at long wavelengths; where the measurement's wavelength isn't given"}, "values": {"static permittivity": 7.0, "electronic permittivity": 4.53, "refractive index": 2.13}, "minus_measured": {"static permittivity": 0.2, "electronic permittivity": 0.07}, "vCPU_hours": 0.023, "longest_run": "Our DFT code, BLYP DFPT Γ-point phonons, permittivity and Born charges with their ground state (2 atoms, 9×9×9 k-mesh, 10×10×10 k-mesh for the field's response in a reduced basis): 21 s on 4 vCPUs (Intel Xeon)"}, {"method": "PBE", "program": "our DFT code", "structure_from": "PBE", "calculation": "the dielectric response", "qualified_as": {"refractive index": "of the electrons alone, at long wavelengths; where the measurement's wavelength isn't given"}, "values": {"static permittivity": 6.97, "electronic permittivity": 4.61, "refractive index": 2.15}, "minus_measured": {"static permittivity": 0.17, "electronic permittivity": 0.15}, "vCPU_hours": 0.0056, "longest_run": "Our DFT code, PBE DFPT Γ-point phonons, permittivity and Born charges with their ground state (2 atoms, 9×9×9 k-mesh, 10×10×10 k-mesh for the field's response in a reduced basis): 5 s on 4 vCPUs (Intel Xeon)"}, {"method": "PBEsol", "program": "our DFT code", "structure_from": "PBEsol", "calculation": "the dielectric response", "qualified_as": {"refractive index": "of the electrons alone, at long wavelengths; where the measurement's wavelength isn't given"}, "values": {"static permittivity": 6.9, "electronic permittivity": 4.63, "refractive index": 2.15}, "minus_measured": {"static permittivity": 0.1, "electronic permittivity": 0.17}, "vCPU_hours": 0.0056, "longest_run": "Our DFT code, PBEsol DFPT Γ-point phonons, permittivity and Born charges with their ground state (2 atoms, 9×9×9 k-mesh, 10×10×10 k-mesh for the field's response in a reduced basis): 5 s on 4 vCPUs (Intel Xeon)"}, {"method": "PBEsol", "program": "our DFT code", "structure_from": "r²SCAN", "calculation": "the electrons' response", "qualified_as": {"electronic permittivity": "on the structure from r²SCAN", "refractive index": "on the structure from r²SCAN, of the electrons alone, at long wavelengths; where the measurement's wavelength isn't given"}, "values": {"electronic permittivity": 4.64, "refractive index": 2.15}, "minus_measured": {"electronic permittivity": 0.18}, "vCPU_hours": 0.0044, "longest_run": "Our DFT code, PBEsol DFPT permittivity and Born charges with their ground state (2 atoms, 9×9×9 k-mesh, 10×10×10 k-mesh for the field's response in a reduced basis): 3 s on 4 vCPUs (Intel Xeon)"}, {"method": "revPBE", "program": "our DFT code", "structure_from": "revPBE", "calculation": "the dielectric response", "qualified_as": {"refractive index": "of the electrons alone, at long wavelengths; where the measurement's wavelength isn't given"}, "values": {"static permittivity": 7.05, "electronic permittivity": 4.63, "refractive index": 2.15}, "minus_measured": {"static permittivity": 0.25, "electronic permittivity": 0.17}, "vCPU_hours": 0.011, "longest_run": "Our DFT code, revPBE DFPT Γ-point phonons, permittivity and Born charges with their ground state (2 atoms, 9×9×9 k-mesh, 10×10×10 k-mesh for the field's response in a reduced basis): 10 s on 4 vCPUs (Intel Xeon)"}, {"method": "RPBE", "program": "our DFT code", "structure_from": "RPBE", "calculation": "the dielectric response", "qualified_as": {"refractive index": "of the electrons alone, at long wavelengths; where the measurement's wavelength isn't given"}, "values": {"static permittivity": 7.07, "electronic permittivity": 4.64, "refractive index": 2.15}, "minus_measured": {"static permittivity": 0.27, "electronic permittivity": 0.18}, "vCPU_hours": 0.0044, "longest_run": "Our DFT code, RPBE DFPT Γ-point phonons, permittivity and Born charges with their ground state (2 atoms, 9×9×9 k-mesh, 10×10×10 k-mesh for the field's response in a reduced basis): 4 s on 4 vCPUs (Intel Xeon)"}], "GGAs with dispersion forces": [{"method": "PBE+D3", "program": "our DFT code", "structure_from": "PBE+D3", "calculation": "the dielectric response", "qualified_as": {"refractive index": "of the electrons alone, at long wavelengths; where the measurement's wavelength isn't given"}, "values": {"static permittivity": 6.88, "electronic permittivity": 4.6, "refractive index": 2.14}, "minus_measured": {"static permittivity": 0.08, "electronic permittivity": 0.14}, "vCPU_hours": 0.0044, "longest_run": "Our DFT code, PBE+D3 DFPT Γ-point phonons, permittivity and Born charges with their ground state (2 atoms, 9×9×9 k-mesh, 10×10×10 k-mesh for the field's response in a reduced basis): 4 s on 4 vCPUs (Intel Xeon)"}, {"method": "revPBE+D3", "program": "our DFT code", "structure_from": "revPBE+D3", "calculation": "the dielectric response", "qualified_as": {"refractive index": "of the electrons alone, at long wavelengths; where the measurement's wavelength isn't given"}, "values": {"static permittivity": 6.88, "electronic permittivity": 4.6, "refractive index": 2.14}, "minus_measured": {"static permittivity": 0.08, "electronic permittivity": 0.14}, "vCPU_hours": 0.011, "longest_run": "Our DFT code, revPBE+D3 DFPT Γ-point phonons, permittivity and Born charges with their ground state (2 atoms, 9×9×9 k-mesh, 10×10×10 k-mesh for the field's response in a reduced basis): 10 s on 4 vCPUs (Intel Xeon)"}], "meta-GGAs": [{"method": "r²SCAN", "program": "our DFT code", "structure_from": "r²SCAN", "calculation": "the dielectric response", "qualified_as": {"refractive index": "of the electrons alone, at long wavelengths; where the measurement's wavelength isn't given"}, "values": {"static permittivity": 6.93, "electronic permittivity": 4.45, "refractive index": 2.11}, "minus_measured": {"static permittivity": 0.13, "electronic permittivity": -0.01}, "vCPU_hours": 0.023, "longest_run": "Our DFT code, r²SCAN DFPT Γ-point phonons, permittivity and Born charges with their ground state (2 atoms, 9×9×9 k-mesh, 10×10×10 k-mesh for the field's response in a reduced basis): 21 s on 4 vCPUs (Intel Xeon)"}, {"method": "r²SCAN", "program": "VASP 6.6.1", "structure_from": "r²SCAN", "calculation": "the dielectric response", "qualified_as": {"refractive index": "of the electrons alone, at long wavelengths; where the measurement's wavelength isn't given"}, "notes": ["VASP calculated the response to a field from finite fields, and the vibrations at Γ from displacements in r²SCAN, for the crystal as our DFT code relaxed it."], "values": {"static permittivity": 7.01, "electronic permittivity": 4.47, "refractive index": 2.11}, "minus_measured": {"static permittivity": 0.21, "electronic permittivity": 0.01}}, {"method": "r²SCAN", "program": "our DFT code", "structure_from": "r²SCAN+rVV10", "calculation": "the dielectric response", "qualified_as": {"refractive index": "of the electrons alone, at long wavelengths; where the measurement's wavelength isn't given"}, "values": {"electronic permittivity": 4.45, "refractive index": 2.11}, "minus_measured": {"electronic permittivity": -0.01}, "vCPU_hours": 0.033, "longest_run": "Our DFT code, r²SCAN DFPT permittivity and Born charges with their ground state (2 atoms, 9×9×9 k-mesh, 10×10×10 k-mesh for the field's response in a reduced basis): 16 s on 4 vCPUs (Intel Xeon)", "time_is_shared_with": ["r²SCAN+rVV10"]}, {"method": "r²SCAN", "program": "our DFT code", "structure_from": "r²SCAN+D4", "calculation": "the dielectric response", "qualified_as": {"refractive index": "of the electrons alone, at long wavelengths; where the measurement's wavelength isn't given"}, "values": {"electronic permittivity": 4.45, "refractive index": 2.11}, "minus_measured": {"electronic permittivity": -0.01}, "vCPU_hours": 0.017, "longest_run": "Our DFT code, r²SCAN DFPT permittivity and Born charges with their ground state (2 atoms, 9×9×9 k-mesh, 10×10×10 k-mesh for the field's response in a reduced basis): 8 s on 4 vCPUs (Intel Xeon)", "time_is_shared_with": ["r²SCAN+D4"]}, {"method": "r²SCAN with independent particles and r²SCAN's gap", "program": "our DFT code", "structure_from": "r²SCAN", "calculation": "an absorption spectrum", "values": {"electronic permittivity": 4.42}, "minus_measured": {"electronic permittivity": -0.04}, "vCPU_hours": 0.011, "longest_run": "Our DFT code, r²SCAN single point with independent-particle optics (2 atoms, 11×11×11 k-mesh, 6 empty bands): 6 s on 4 vCPUs (Intel Xeon)", "time_is_shared_with": ["r²SCAN with independent particles and r²SCAN's gap, at 589 nm", "r²SCAN with independent particles and r²SCAN's gap, at long wavelengths"]}, {"method": "r²SCAN with independent particles and r²SCAN's gap, at 589 nm", "program": "our DFT code", "structure_from": "r²SCAN", "calculation": "an absorption spectrum", "qualified_as": {"refractive index": "where the measurement's wavelength isn't given"}, "values": {"refractive index": 2.12}, "vCPU_hours": 0.011, "longest_run": "Our DFT code, r²SCAN single point with independent-particle optics (2 atoms, 11×11×11 k-mesh, 6 empty bands): 6 s on 4 vCPUs (Intel Xeon)", "time_is_shared_with": ["r²SCAN with independent particles and r²SCAN's gap", "r²SCAN with independent particles and r²SCAN's gap, at long wavelengths"]}, {"method": "r²SCAN with independent particles and r²SCAN's gap, at long wavelengths", "program": "our DFT code", "structure_from": "r²SCAN", "calculation": "an absorption spectrum", "qualified_as": {"refractive index": "where the measurement's wavelength isn't given"}, "values": {"refractive index": 2.1}, "vCPU_hours": 0.011, "longest_run": "Our DFT code, r²SCAN single point with independent-particle optics (2 atoms, 11×11×11 k-mesh, 6 empty bands): 6 s on 4 vCPUs (Intel Xeon)", "time_is_shared_with": ["r²SCAN with independent particles and r²SCAN's gap", "r²SCAN with independent particles and r²SCAN's gap, at 589 nm"]}, {"method": "r²SCAN+D3", "program": "our DFT code", "structure_from": "r²SCAN+D3", "calculation": "the dielectric response", "qualified_as": {"refractive index": "of the electrons alone, at long wavelengths; where the measurement's wavelength isn't given"}, "values": {"static permittivity": 6.89, "electronic permittivity": 4.45, "refractive index": 2.11}, "minus_measured": {"static permittivity": 0.09, "electronic permittivity": -0.01}, "vCPU_hours": 0.01, "longest_run": "Our DFT code, r²SCAN+D3 DFPT Γ-point phonons, permittivity and Born charges with their ground state (2 atoms, 9×9×9 k-mesh, 10×10×10 k-mesh for the field's response in a reduced basis): 9 s on 4 vCPUs (Intel Xeon)"}, {"method": "r²SCAN+D4", "program": "our DFT code", "structure_from": "r²SCAN+D4", "calculation": "the dielectric response", "values": {"static permittivity": 6.9}, "minus_measured": {"static permittivity": 0.1}, "vCPU_hours": 0.017, "longest_run": "Our DFT code, r²SCAN DFPT permittivity and Born charges with their ground state (2 atoms, 9×9×9 k-mesh, 10×10×10 k-mesh for the field's response in a reduced basis): 8 s on 4 vCPUs (Intel Xeon)", "time_is_shared_with": ["r²SCAN"]}, {"method": "r²SCAN+rVV10", "program": "our DFT code", "structure_from": "r²SCAN+rVV10", "calculation": "the dielectric response", "values": {"static permittivity": 6.91}, "minus_measured": {"static permittivity": 0.11}, "vCPU_hours": 0.033, "longest_run": "Our DFT code, r²SCAN DFPT permittivity and Born charges with their ground state (2 atoms, 9×9×9 k-mesh, 10×10×10 k-mesh for the field's response in a reduced basis): 16 s on 4 vCPUs (Intel Xeon)", "time_is_shared_with": ["r²SCAN"]}], "hybrid functionals": [{"method": "B3LYP", "program": "our DFT code", "structure_from": "B3LYP", "calculation": "the dielectric response", "qualified_as": {"refractive index": "of the electrons alone, at long wavelengths; where the measurement's wavelength isn't given"}, "values": {"static permittivity": 6.71, "electronic permittivity": 4.34, "refractive index": 2.08}, "minus_measured": {"static permittivity": -0.09, "electronic permittivity": -0.12}, "vCPU_hours": 0.16, "longest_run": "Our DFT code, B3LYP DFPT permittivity and Born charges with their ground state (2 atoms, 9×9×9 k-mesh): 24 s on 16 vCPUs (Intel Xeon)"}, {"method": "HSE06", "program": "our DFT code", "structure_from": "HSE06", "calculation": "the dielectric response", "qualified_as": {"refractive index": "of the electrons alone, at long wavelengths; where the measurement's wavelength isn't given"}, "values": {"static permittivity": 6.66, "electronic permittivity": 4.4, "refractive index": 2.1}, "minus_measured": {"static permittivity": -0.14, "electronic permittivity": -0.06}, "vCPU_hours": 0.31, "longest_run": "Our DFT code, HSE06 DFPT permittivity and Born charges with their ground state (2 atoms, 6×6×6 k-mesh, 6×6×6 k-mesh for the field's response in a reduced basis, 5×5×5 k-mesh for the exact exchange in that response): 58 s on 16 vCPUs (Intel Xeon)"}, {"method": "HSE06", "program": "our DFT code", "structure_from": "r²SCAN", "calculation": "the electrons' response", "qualified_as": {"electronic permittivity": "on the structure from r²SCAN", "refractive index": "on the structure from r²SCAN, of the electrons alone, at long wavelengths; where the measurement's wavelength isn't given"}, "values": {"electronic permittivity": 4.41, "refractive index": 2.1}, "minus_measured": {"electronic permittivity": -0.05}, "vCPU_hours": 0.049, "longest_run": "Our DFT code, HSE06 DFPT permittivity and Born charges with their ground state (2 atoms, 6×6×6 k-mesh, 6×6×6 k-mesh for the field's response in a reduced basis, 5×5×5 k-mesh for the exact exchange in that response): 9 s on 16 vCPUs (Intel Xeon)"}, {"method": "HSE06+D3", "program": "our DFT code", "structure_from": "HSE06+D3", "calculation": "the dielectric response", "qualified_as": {"refractive index": "of the electrons alone, at long wavelengths; where the measurement's wavelength isn't given"}, "values": {"static permittivity": 6.59, "electronic permittivity": 4.38, "refractive index": 2.09}, "minus_measured": {"static permittivity": -0.21, "electronic permittivity": -0.08}, "vCPU_hours": 0.084, "longest_run": "Our DFT code, HSE06+D3 DFPT Γ-point phonons with their ground state (2 atoms, 9×9×9 k-mesh): 9 s on 16 vCPUs (Intel Xeon)"}, {"method": "HSEsol", "program": "our DFT code", "structure_from": "HSEsol", "calculation": "the dielectric response", "qualified_as": {"refractive index": "of the electrons alone, at long wavelengths; where the measurement's wavelength isn't given"}, "values": {"static permittivity": 6.61, "electronic permittivity": 4.4, "refractive index": 2.1}, "minus_measured": {"static permittivity": -0.19, "electronic permittivity": -0.06}, "vCPU_hours": 0.16, "longest_run": "Our DFT code, HSEsol DFPT Γ-point phonons with their ground state (2 atoms, 9×9×9 k-mesh): 24 s on 16 vCPUs (Intel Xeon)"}, {"method": "PBE0", "program": "our DFT code", "structure_from": "PBE0", "calculation": "the dielectric response", "qualified_as": {"refractive index": "of the electrons alone, at long wavelengths; where the measurement's wavelength isn't given"}, "values": {"static permittivity": 6.65, "electronic permittivity": 4.38, "refractive index": 2.09}, "minus_measured": {"static permittivity": -0.15, "electronic permittivity": -0.08}, "vCPU_hours": 0.098, "longest_run": "Our DFT code, PBE0 DFPT Γ-point phonons with their ground state (2 atoms, 9×9×9 k-mesh): 9 s on 16 vCPUs (Intel Xeon)"}, {"method": "r²SCAN with independent particles and HSE06's gap", "program": "our DFT code", "structure_from": "r²SCAN", "calculation": "an absorption spectrum", "values": {"electronic permittivity": 4.19}, "minus_measured": {"electronic permittivity": -0.27}, "vCPU_hours": 0.017, "longest_run": "Our DFT code, r²SCAN single point with independent-particle optics (2 atoms, 11×11×11 k-mesh, 1 k-point for the optics, 5 empty bands): 4 s on 4 vCPUs (Intel Xeon)", "time_is_shared_with": ["r²SCAN with independent particles and HSE06's gap, at 589 nm", "r²SCAN with independent particles and HSE06's gap, at long wavelengths"]}, {"method": "r²SCAN with independent particles and HSE06's gap, at 589 nm", "program": "our DFT code", "structure_from": "r²SCAN", "calculation": "an absorption spectrum", "qualified_as": {"refractive index": "where the measurement's wavelength isn't given"}, "values": {"refractive index": 2.06}, "vCPU_hours": 0.017, "longest_run": "Our DFT code, r²SCAN single point with independent-particle optics (2 atoms, 11×11×11 k-mesh, 1 k-point for the optics, 5 empty bands): 4 s on 4 vCPUs (Intel Xeon)", "time_is_shared_with": ["r²SCAN with independent particles and HSE06's gap", "r²SCAN with independent particles and HSE06's gap, at long wavelengths"]}, {"method": "r²SCAN with independent particles and HSE06's gap, at long wavelengths", "program": "our DFT code", "structure_from": "r²SCAN", "calculation": "an absorption spectrum", "qualified_as": {"refractive index": "where the measurement's wavelength isn't given"}, "values": {"refractive index": 2.05}, "vCPU_hours": 0.017, "longest_run": "Our DFT code, r²SCAN single point with independent-particle optics (2 atoms, 11×11×11 k-mesh, 1 k-point for the optics, 5 empty bands): 4 s on 4 vCPUs (Intel Xeon)", "time_is_shared_with": ["r²SCAN with independent particles and HSE06's gap", "r²SCAN with independent particles and HSE06's gap, at 589 nm"]}, {"method": "r²SCAN0", "program": "our DFT code", "structure_from": "r²SCAN0", "calculation": "the dielectric response", "qualified_as": {"refractive index": "of the electrons alone, at long wavelengths; where the measurement's wavelength isn't given"}, "values": {"static permittivity": 6.68, "electronic permittivity": 4.3, "refractive index": 2.07}, "minus_measured": {"static permittivity": -0.12, "electronic permittivity": -0.16}, "vCPU_hours": 0.13, "longest_run": "Our DFT code, r²SCAN0 DFPT permittivity and Born charges with their ground state (2 atoms, 6×6×6 k-mesh): 12 s on 16 vCPUs (Intel Xeon)"}, {"method": "r²SCANh", "program": "our DFT code", "structure_from": "r²SCANh", "calculation": "the dielectric response", "qualified_as": {"refractive index": "of the electrons alone, at long wavelengths; where the measurement's wavelength isn't given"}, "values": {"static permittivity": 6.82, "electronic permittivity": 4.39, "refractive index": 2.09}, "minus_measured": {"static permittivity": 0.02, "electronic permittivity": -0.07}, "vCPU_hours": 0.16, "longest_run": "Our DFT code, r²SCANh DFPT Γ-point phonons with their ground state (2 atoms, 9×9×9 k-mesh): 24 s on 16 vCPUs (Intel Xeon)"}], "GW and the Bethe–Salpeter equation": [{"method": "r²SCAN with independent particles and G₀W₀'s gap", "program": "our DFT code", "structure_from": "r²SCAN", "calculation": "an absorption spectrum", "values": {"electronic permittivity": 3.99}, "minus_measured": {"electronic permittivity": -0.47}, "vCPU_hours": 0.054, "longest_run": "Our DFT code, G₀W₀@r²SCAN quasiparticle energies with their ground state (2 atoms, 8×8×8 k-mesh, 31 bands, 100 eV screening cutoff): 11 s on 4 vCPUs (Intel Xeon)", "time_is_shared_with": ["r²SCAN with independent particles and G₀W₀'s gap, at 589 nm", "r²SCAN with independent particles and G₀W₀'s gap, at long wavelengths"]}, {"method": "r²SCAN with independent particles and G₀W₀'s gap, at 589 nm", "program": "our DFT code", "structure_from": "r²SCAN", "calculation": "an absorption spectrum", "qualified_as": {"refractive index": "where the measurement's wavelength isn't given"}, "notes": ["A shift to G₀W₀'s gap, with no excitons to draw the absorption back down, tends to make the index and its dispersion too low, most where the gap is wide."], "values": {"refractive index": 2.01}, "vCPU_hours": 0.054, "longest_run": "Our DFT code, G₀W₀@r²SCAN quasiparticle energies with their ground state (2 atoms, 8×8×8 k-mesh, 31 bands, 100 eV screening cutoff): 11 s on 4 vCPUs (Intel Xeon)", "time_is_shared_with": ["r²SCAN with independent particles and G₀W₀'s gap", "r²SCAN with independent particles and G₀W₀'s gap, at long wavelengths"]}, {"method": "r²SCAN with independent particles and G₀W₀'s gap, at long wavelengths", "program": "our DFT code", "structure_from": "r²SCAN", "calculation": "an absorption spectrum", "qualified_as": {"refractive index": "where the measurement's wavelength isn't given"}, "notes": ["A shift to G₀W₀'s gap, with no excitons to draw the absorption back down, tends to make the index and its dispersion too low, most where the gap is wide."], "values": {"refractive index": 2.0}, "vCPU_hours": 0.054, "longest_run": "Our DFT code, G₀W₀@r²SCAN quasiparticle energies with their ground state (2 atoms, 8×8×8 k-mesh, 31 bands, 100 eV screening cutoff): 11 s on 4 vCPUs (Intel Xeon)", "time_is_shared_with": ["r²SCAN with independent particles and G₀W₀'s gap", "r²SCAN with independent particles and G₀W₀'s gap, at 589 nm"]}]}}